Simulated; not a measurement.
{"formula": "YAuGe", "space_group": "P6_3mc", "property": "cell", "units": {"volume": "Å³ per atom", "a": "Å", "c": "Å"}, "notes": ["The measured volume is a single paper's, mostly at room temperature, and other papers' can differ from it by 1 or 2%.", "A calculated cell leaves out zero-point and thermal expansion, unless its method names them.", "The starting structure is a measured one from the Crystallography Open Database, with 6 atoms in the primitive cell.", "A method without structure_from relaxed the crystal itself. Its time sums all of its runs on this crystal, with any search of magnetic orders. A method with structure_from starts from that ground state, whose runs its time leaves out, and so does one with relaxed_again_from, which then relaxes the crystal by its own method. Runs on elements and free atoms, which many crystals share, are mostly left out too. Machines differ, so like runs' times can differ severalfold. K-points are counted before symmetry."], "measured": [{"quantity": "volume", "value": 20.52, "conditions": "at an unlisted temperature", "source": "Schnelle et al., Journal of Physics Condensed Matter, 1997; COD 1510171"}, {"quantity": "a", "value": 4.41, "conditions": "at an unlisted temperature", "source": "Schnelle et al., Journal of Physics Condensed Matter, 1997; COD 1510171"}, {"quantity": "c", "value": 7.309, "conditions": "at an unlisted temperature", "source": "Schnelle et al., Journal of Physics Condensed Matter, 1997; COD 1510171"}], "calculated": {"the local density approximation": [{"method": "LDA", "program": "our DFT code", "values": {"volume": 19.74, "a": 4.375, "c": 7.144}, "minus_measured": {"volume": -0.78, "a": -0.035, "c": -0.165}, "volume_above_measured_percent": -3.8, "vCPU_hours": 0.18, "longest_run": "Our DFT code, LDA single point with band energies (6 atoms, 486 k-points, bands at 470 k-points): 41 s on 4 vCPUs (Intel Xeon)"}], "GGAs": [{"method": "BLYP", "program": "our DFT code", "values": {"volume": 22.55, "a": 4.536, "c": 7.592}, "minus_measured": {"volume": 2.03, "a": 0.126, "c": 0.283}, "volume_above_measured_percent": 9.9, "vCPU_hours": 0.2, "longest_run": "Our DFT code, BLYP single point with band energies (6 atoms, 486 k-points, bands at 471 k-points): 39 s on 4 vCPUs (Intel Xeon)"}, {"method": "PBE", "program": "our DFT code", "values": {"volume": 21.23, "a": 4.471, "c": 7.357}, "minus_measured": {"volume": 0.71, "a": 0.061, "c": 0.048}, "volume_above_measured_percent": 3.5, "vCPU_hours": 0.19, "longest_run": "Our DFT code, PBE single point with band energies (6 atoms, 486 k-points, bands at 470 k-points): 44 s on 4 vCPUs (Intel Xeon)"}, {"method": "PBEsol", "program": "our DFT code", "values": {"volume": 20.28, "a": 4.413, "c": 7.216}, "minus_measured": {"volume": -0.24, "a": 0.003, "c": -0.093}, "volume_above_measured_percent": -1.1, "vCPU_hours": 0.18, "longest_run": "Our DFT code, PBEsol single point with band energies (6 atoms, 486 k-points, bands at 470 k-points): 39 s on 4 vCPUs (Intel Xeon)"}, {"method": "revPBE", "program": "our DFT code", "values": {"volume": 21.64, "a": 4.495, "c": 7.423}, "minus_measured": {"volume": 1.12, "a": 0.085, "c": 0.114}, "volume_above_measured_percent": 5.5, "vCPU_hours": 0.18, "longest_run": "Our DFT code, revPBE single point with band energies (6 atoms, 486 k-points, bands at 470 k-points): 38 s on 4 vCPUs (Intel Xeon)"}, {"method": "RPBE", "program": "our DFT code", "values": {"volume": 21.81, "a": 4.504, "c": 7.447}, "minus_measured": {"volume": 1.29, "a": 0.094, "c": 0.138}, "volume_above_measured_percent": 6.3, "vCPU_hours": 0.19, "longest_run": "Our DFT code, RPBE single point with band energies (6 atoms, 486 k-points, bands at 470 k-points): 39 s on 4 vCPUs (Intel Xeon)"}], "GGAs with dispersion forces": [{"method": "BEEF-vdW", "program": "VASP 6.6.1", "values": {"volume": 21.55, "a": 4.506, "c": 7.355}, "minus_measured": {"volume": 1.03, "a": 0.096, "c": 0.046}, "volume_above_measured_percent": 5.0}, {"method": "optB86b-vdW", "program": "VASP 6.6.1", "values": {"volume": 20.7, "a": 4.441, "c": 7.27}, "minus_measured": {"volume": 0.18, "a": 0.031, "c": -0.039}, "volume_above_measured_percent": 0.9}, {"method": "PBE+D3", "program": "our DFT code", "values": {"volume": 20.41, "a": 4.432, "c": 7.2}, "minus_measured": {"volume": -0.11, "a": 0.022, "c": -0.109}, "volume_above_measured_percent": -0.5, "vCPU_hours": 0.18, "longest_run": "Our DFT code, PBE+D3 single point with band energies (6 atoms, 486 k-points, bands at 470 k-points): 35 s on 4 vCPUs (Intel Xeon)"}, {"method": "rev-vdW-DF2", "program": "VASP 6.6.1", "values": {"volume": 20.8, "a": 4.445, "c": 7.296}, "minus_measured": {"volume": 0.28, "a": 0.035, "c": -0.013}, "volume_above_measured_percent": 1.4}, {"method": "revPBE+D3", "program": "our DFT code", "values": {"volume": 20.08, "a": 4.42, "c": 7.124}, "minus_measured": {"volume": -0.44, "a": 0.01, "c": -0.185}, "volume_above_measured_percent": -2.1, "vCPU_hours": 0.18, "longest_run": "Our DFT code, revPBE+D3 single point with band energies (6 atoms, 486 k-points, bands at 474 k-points): 42 s on 4 vCPUs (Intel Xeon)"}, {"method": "rVV10", "program": "VASP 6.6.1", "values": {"volume": 21.71, "a": 4.516, "c": 7.376}, "minus_measured": {"volume": 1.19, "a": 0.106, "c": 0.067}, "volume_above_measured_percent": 5.8}, {"method": "vdW-DF-cx", "program": "VASP 6.6.1", "values": {"volume": 20.4, "a": 4.422, "c": 7.228}, "minus_measured": {"volume": -0.12, "a": 0.012, "c": -0.081}, "volume_above_measured_percent": -0.6}, {"method": "vdW-DF2", "program": "VASP 6.6.1", "values": {"volume": 23.29, "a": 4.599, "c": 7.627}, "minus_measured": {"volume": 2.77, "a": 0.189, "c": 0.318}, "volume_above_measured_percent": 13.5}, {"method": "vdW-DF3-opt2", "program": "VASP 6.6.1", "values": {"volume": 20.71, "a": 4.44, "c": 7.278}, "minus_measured": {"volume": 0.19, "a": 0.03, "c": -0.031}, "volume_above_measured_percent": 0.9}], "meta-GGAs": [{"method": "LAK", "program": "VASP 6.6.1", "values": {"volume": 21.75, "a": 4.479, "c": 7.509}, "minus_measured": {"volume": 1.23, "a": 0.069, "c": 0.2}, "volume_above_measured_percent": 6.0}, {"method": "MS2", "program": "VASP 6.6.1", "values": {"volume": 20.45, "a": 4.407, "c": 7.293}, "minus_measured": {"volume": -0.07, "a": -0.003, "c": -0.016}, "volume_above_measured_percent": -0.3}, {"method": "revTPSS", "program": "VASP 6.6.1", "values": {"volume": 20.43, "a": 4.424, "c": 7.231}, "minus_measured": {"volume": -0.09, "a": 0.014, "c": -0.078}, "volume_above_measured_percent": -0.4}, {"method": "r²SCAN", "program": "our DFT code", "values": {"volume": 20.93, "a": 4.422, "c": 7.414}, "minus_measured": {"volume": 0.41, "a": 0.012, "c": 0.105}, "volume_above_measured_percent": 2.0, "vCPU_hours": 0.21, "longest_run": "Our DFT code, r²SCAN relaxation (6 atoms, 405 k-points, 6 steps): 20 s on 4 vCPUs (AMD EPYC)"}, {"method": "r²SCAN", "program": "VASP 6.6.1", "values": {"volume": 20.92, "a": 4.422, "c": 7.412}, "minus_measured": {"volume": 0.4, "a": 0.012, "c": 0.103}, "volume_above_measured_percent": 2.0}, {"method": "r²SCAN+D3", "program": "our DFT code", "values": {"volume": 20.56, "a": 4.407, "c": 7.333}, "minus_measured": {"volume": 0.04, "a": -0.003, "c": 0.024}, "volume_above_measured_percent": 0.2, "vCPU_hours": 0.21, "longest_run": "Our DFT code, r²SCAN+D3 single point with band energies (6 atoms, 486 k-points, bands at 155 k-points): 34 s on 4 vCPUs (Intel Xeon)"}, {"method": "r²SCAN+D4", "program": "our DFT code", "values": {"volume": 20.72, "a": 4.414, "c": 7.368}, "minus_measured": {"volume": 0.2, "a": 0.004, "c": 0.059}, "volume_above_measured_percent": 1.0, "vCPU_hours": 0.21, "longest_run": "Our DFT code, r²SCAN+D4 single point with band energies (6 atoms, 486 k-points, bands at 155 k-points): 32 s on 4 vCPUs (Intel Xeon)"}, {"method": "r²SCAN+rVV10", "program": "our DFT code", "values": {"volume": 20.64, "a": 4.412, "c": 7.349}, "minus_measured": {"volume": 0.12, "a": 0.002, "c": 0.04}, "volume_above_measured_percent": 0.6, "vCPU_hours": 0.23, "longest_run": "Our DFT code, r²SCAN+rVV10 single point with band energies (6 atoms, 486 k-points, bands at 155 k-points): 35 s on 4 vCPUs (Intel Xeon)"}, {"method": "SCAN", "program": "VASP 6.6.1", "values": {"volume": 20.48, "a": 4.373, "c": 7.42}, "minus_measured": {"volume": -0.04, "a": -0.037, "c": 0.111}, "volume_above_measured_percent": -0.2}], "hybrid functionals": [{"method": "B3LYP", "program": "our DFT code", "values": {"volume": 21.84, "a": 4.489, "c": 7.51}, "minus_measured": {"volume": 1.32, "a": 0.079, "c": 0.201}, "volume_above_measured_percent": 6.5, "vCPU_hours": 0.8, "longest_run": "Our DFT code, B3LYP relaxation (6 atoms, 144 k-points, 7 steps): 2.5 min on 16 vCPUs (AMD EPYC)"}, {"method": "HSE06", "program": "our DFT code", "values": {"volume": 20.81, "a": 4.439, "c": 7.318}, "minus_measured": {"volume": 0.29, "a": 0.029, "c": 0.009}, "volume_above_measured_percent": 1.4, "vCPU_hours": 2.9, "longest_run": "Our DFT code, HSE06 relaxation (6 atoms, 144 k-points, 7 steps): 9.7 min on 16 vCPUs (Intel Xeon)"}, {"method": "HSE06+D3", "program": "our DFT code", "values": {"volume": 19.76, "a": 4.387, "c": 7.113}, "minus_measured": {"volume": -0.76, "a": -0.023, "c": -0.196}, "volume_above_measured_percent": -3.7, "vCPU_hours": 0.82, "longest_run": "Our DFT code, HSE06+D3 relaxation (6 atoms, 144 k-points, 7 steps): 2.6 min on 16 vCPUs (AMD EPYC)"}, {"method": "HSEsol", "program": "our DFT code", "values": {"volume": 20.21, "a": 4.404, "c": 7.221}, "minus_measured": {"volume": -0.31, "a": -0.006, "c": -0.088}, "volume_above_measured_percent": -1.5, "vCPU_hours": 2.7, "longest_run": "Our DFT code, HSEsol relaxation (6 atoms, 144 k-points, 7 steps): 9.6 min on 16 vCPUs (Intel Xeon)"}, {"method": "PBE0", "program": "our DFT code", "values": {"volume": 20.77, "a": 4.44, "c": 7.301}, "minus_measured": {"volume": 0.25, "a": 0.03, "c": -0.008}, "volume_above_measured_percent": 1.2, "vCPU_hours": 0.83, "longest_run": "Our DFT code, PBE0 relaxation (6 atoms, 144 k-points, 6 steps): 2.7 min on 16 vCPUs (AMD EPYC)"}, {"method": "r²SCAN0", "program": "our DFT code", "values": {"volume": 20.64, "a": 4.415, "c": 7.336}, "minus_measured": {"volume": 0.12, "a": 0.005, "c": 0.027}, "volume_above_measured_percent": 0.6, "vCPU_hours": 0.92, "longest_run": "Our DFT code, r²SCAN0 relaxation (6 atoms, 144 k-points, 6 steps): 3.0 min on 16 vCPUs (AMD EPYC)"}, {"method": "r²SCANh", "program": "our DFT code", "values": {"volume": 20.82, "a": 4.416, "c": 7.394}, "minus_measured": {"volume": 0.3, "a": 0.006, "c": 0.085}, "volume_above_measured_percent": 1.5, "vCPU_hours": 0.59, "longest_run": "Our DFT code, r²SCANh relaxation (6 atoms, 144 k-points, 4 steps): 1.8 min on 16 vCPUs (AMD EPYC)"}]}, "without_a_value": [{"methods": ["AM05 in VASP"], "why": "Our set-up doesn't run it."}, {"methods": ["optB88-vdW in VASP"], "why": "Our set-up doesn't run it."}, {"methods": ["OFR2 in VASP"], "why": "Our set-up doesn't run it."}]}